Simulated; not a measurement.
{"formula": "Sb", "space_group": "R-3m", "property": "stiffness", "units": {"bulk modulus": "GPa", "elastic constant C₁₁": "GPa", "elastic constant C₁₂": "GPa", "elastic constant C₁₃": "GPa", "elastic constant C₃₃": "GPa", "elastic constant C₄₄": "GPa", "elastic constant C₆₆": "GPa"}, "notes": ["Crystals usually soften as they warm, so a modulus that is measured at room temperature tends to lie below the true one at 0 K.", "The starting structure is a measured one from the Crystallography Open Database, with 2 atoms in the primitive cell.", "A method without structure_from relaxed the crystal itself. Its time sums all of its runs on this crystal, with any search of magnetic orders. A method with structure_from starts from that ground state, whose runs its time leaves out, and so does one with relaxed_again_from, which then relaxes the crystal by its own method. Runs on elements and free atoms, which many crystals share, are mostly left out too. Machines differ, so like runs' times can differ severalfold. K-points are counted before symmetry."], "notes_on_several_methods": [{"methods": ["PBE0", "PBE0, Hill's mean", "PBE0, Reuss's bound, as under hydrostatic pressure", "r²SCAN0", "r²SCAN0, Hill's mean", "r²SCAN0, Reuss's bound, as under hydrostatic pressure", "r²SCANh", "r²SCANh, Hill's mean", "r²SCANh, Reuss's bound, as under hydrostatic pressure"], "note": "With unscreened exchange a metal's shear constants may be further off."}], "caution": "Some of these results are doubtful; see the notes after them.", "measured": [{"quantity": "bulk modulus", "value": 39.7, "conditions": "at 298 K, by x-ray diffraction under pressure", "source": "quoted by Wang et al., arXiv:cond-mat/0608676, 2006"}, {"quantity": "elastic constant C₁₁", "value": 99.4, "conditions": "at 300 K", "source": "quoted by Lichnowski, thesis, 1975"}, {"quantity": "elastic constant C₁₂", "value": 30.9, "conditions": "at 300 K", "source": "quoted by Lichnowski, thesis, 1975"}, {"quantity": "elastic constant C₁₃", "value": 26.4, "conditions": "at room temperature, from ultrasonic wave velocities", "source": "quoted by Pace, thesis, 1970"}, {"quantity": "elastic constant C₃₃", "value": 44.5, "conditions": "at room temperature, from ultrasonic wave velocities", "source": "quoted by Pace, thesis, 1970"}, {"quantity": "elastic constant C₄₄", "value": 39.5, "conditions": "at room temperature, on a single crystal", "source": "quoted by Berryman, Journal of the Mechanics and Physics of Solids, 2004"}, {"quantity": "elastic constant C₆₆", "value": 34.2, "conditions": "at room temperature, from ultrasonic wave velocities", "source": "quoted by Pace, thesis, 1970"}], "calculated": {"the local density approximation": [{"method": "LDA", "program": "our DFT code", "structure_from": "LDA", "calculation": "small strains", "values": {"elastic constant C₁₁": 111, "elastic constant C₁₂": 27.0, "elastic constant C₁₃": 30.0, "elastic constant C₃₃": 58.7, "elastic constant C₄₄": 45.5, "elastic constant C₆₆": 41.9}, "minus_measured": {"elastic constant C₁₁": 12, "elastic constant C₁₂": -3.9, "elastic constant C₁₃": 3.6, "elastic constant C₃₃": 14.2, "elastic constant C₄₄": 6.0, "elastic constant C₆₆": 7.7}, "vCPU_hours": 0.75, "longest_run": "Our DFT code, LDA relaxation in a fixed cell for the elastic constants (2 atoms, 19×19×19 k-mesh, 5 steps): 55 s on 16 vCPUs (Intel Xeon)", "time_is_shared_with": ["LDA, Hill's mean", "LDA, Reuss's bound, as under hydrostatic pressure"]}, {"method": "LDA, Hill's mean", "program": "our DFT code", "structure_from": "LDA", "calculation": "small strains", "values": {"bulk modulus": 48.5}, "minus_measured": {"bulk modulus": 8.8}, "vCPU_hours": 0.75, "longest_run": "Our DFT code, LDA relaxation in a fixed cell for the elastic constants (2 atoms, 19×19×19 k-mesh, 5 steps): 55 s on 16 vCPUs (Intel Xeon)", "time_is_shared_with": ["LDA, Reuss's bound, as under hydrostatic pressure", "LDA"]}, {"method": "LDA, Reuss's bound, as under hydrostatic pressure", "program": "our DFT code", "structure_from": "LDA", "calculation": "small strains", "values": {"bulk modulus": 46.5}, "minus_measured": {"bulk modulus": 6.8}, "vCPU_hours": 0.75, "longest_run": "Our DFT code, LDA relaxation in a fixed cell for the elastic constants (2 atoms, 19×19×19 k-mesh, 5 steps): 55 s on 16 vCPUs (Intel Xeon)", "time_is_shared_with": ["LDA, Hill's mean", "LDA"]}], "GGAs": [{"method": "AM05", "program": "VASP 6.6.1", "structure_from": "AM05", "calculation": "small strains", "values": {"elastic constant C₁₁": 101, "elastic constant C₁₂": 23.5, "elastic constant C₁₃": 23.4, "elastic constant C₃₃": 46.6, "elastic constant C₄₄": 38.7, "elastic constant C₆₆": 38.6}, "minus_measured": {"elastic constant C₁₁": 2, "elastic constant C₁₂": -7.4, "elastic constant C₁₃": -3.0, "elastic constant C₃₃": 2.1, "elastic constant C₄₄": -0.8, "elastic constant C₆₆": 4.4}}, {"method": "AM05, Hill's mean", "program": "VASP 6.6.1", "structure_from": "AM05", "calculation": "small strains", "values": {"bulk modulus": 40.5}, "minus_measured": {"bulk modulus": 0.8}}, {"method": "AM05, Reuss's bound, as under hydrostatic pressure", "program": "VASP 6.6.1", "structure_from": "AM05", "calculation": "small strains", "values": {"bulk modulus": 37.9}, "minus_measured": {"bulk modulus": -1.8}}, {"method": "BLYP", "program": "our DFT code", "structure_from": "BLYP", "calculation": "small strains", "qualified_as": {"elastic constant C₁₁": "from a calculation that gave no moduli", "elastic constant C₁₂": "from a calculation that gave no moduli", "elastic constant C₁₃": "from a calculation that gave no moduli", "elastic constant C₃₃": "from a calculation that gave no moduli", "elastic constant C₄₄": "from a calculation that gave no moduli", "elastic constant C₆₆": "from a calculation that gave no moduli"}, "caution": "Some of these results are doubtful; see the notes after them.", "values": {"elastic constant C₁₁": 27.3, "elastic constant C₁₂": 5.7, "elastic constant C₁₃": 0.0, "elastic constant C₃₃": 0.2, "elastic constant C₄₄": 0.1, "elastic constant C₆₆": 10.8}, "vCPU_hours": 0.033, "longest_run": "Our DFT code, BLYP relaxation in a fixed cell for the elastic constants (2 atoms, 121 k-points, 4 steps): 8 s on 4 vCPUs (Intel Xeon)", "notes_on_the_results": {"notes": ["Its layers, chains or molecules are all but unbound in this functional, so its volume probably depends on where the relaxation stopped."]}}, {"method": "PBE", "program": "our DFT code", "structure_from": "PBE", "calculation": "small strains", "values": {"elastic constant C₁₁": 89.4, "elastic constant C₁₂": 22.9, "elastic constant C₁₃": 19.7, "elastic constant C₃₃": 35.4, "elastic constant C₄₄": 28.0, "elastic constant C₆₆": 33.2}, "minus_measured": {"elastic constant C₁₁": -10.0, "elastic constant C₁₂": -8.0, "elastic constant C₁₃": -6.7, "elastic constant C₃₃": -9.1, "elastic constant C₄₄": -11.5, "elastic constant C₆₆": -1.0}, "vCPU_hours": 0.77, "longest_run": "Our DFT code, PBE relaxation in a fixed cell for the elastic constants (2 atoms, 19×19×19 k-mesh, 5 steps): 93 s on 16 vCPUs (Intel Xeon)", "time_is_shared_with": ["PBE, Hill's mean", "PBE, Reuss's bound, as under hydrostatic pressure"]}, {"method": "PBE, Hill's mean", "program": "our DFT code", "structure_from": "PBE", "calculation": "small strains", "values": {"bulk modulus": 34.2}, "minus_measured": {"bulk modulus": -5.5}, "vCPU_hours": 0.77, "longest_run": "Our DFT code, PBE relaxation in a fixed cell for the elastic constants (2 atoms, 19×19×19 k-mesh, 5 steps): 93 s on 16 vCPUs (Intel Xeon)", "time_is_shared_with": ["PBE, Reuss's bound, as under hydrostatic pressure", "PBE"]}, {"method": "PBE, Reuss's bound, as under hydrostatic pressure", "program": "our DFT code", "structure_from": "PBE", "calculation": "small strains", "values": {"bulk modulus": 30.7}, "minus_measured": {"bulk modulus": -9.0}, "vCPU_hours": 0.77, "longest_run": "Our DFT code, PBE relaxation in a fixed cell for the elastic constants (2 atoms, 19×19×19 k-mesh, 5 steps): 93 s on 16 vCPUs (Intel Xeon)", "time_is_shared_with": ["PBE, Hill's mean", "PBE"]}, {"method": "PBEsol", "program": "our DFT code", "structure_from": "PBEsol", "calculation": "small strains", "values": {"elastic constant C₁₁": 105, "elastic constant C₁₂": 25.4, "elastic constant C₁₃": 27.8, "elastic constant C₃₃": 53.9, "elastic constant C₄₄": 42.7, "elastic constant C₆₆": 39.9}, "minus_measured": {"elastic constant C₁₁": 6, "elastic constant C₁₂": -5.5, "elastic constant C₁₃": 1.4, "elastic constant C₃₃": 9.4, "elastic constant C₄₄": 3.2, "elastic constant C₆₆": 5.7}, "vCPU_hours": 0.48, "longest_run": "Our DFT code, PBEsol relaxation in a fixed cell for the elastic constants (2 atoms, 19×19×19 k-mesh, 4 steps): 37 s on 16 vCPUs (AMD EPYC)", "time_is_shared_with": ["PBEsol, Hill's mean", "PBEsol, Reuss's bound, as under hydrostatic pressure"]}, {"method": "PBEsol, Hill's mean", "program": "our DFT code", "structure_from": "PBEsol", "calculation": "small strains", "values": {"bulk modulus": 45.3}, "minus_measured": {"bulk modulus": 5.6}, "vCPU_hours": 0.48, "longest_run": "Our DFT code, PBEsol relaxation in a fixed cell for the elastic constants (2 atoms, 19×19×19 k-mesh, 4 steps): 37 s on 16 vCPUs (AMD EPYC)", "time_is_shared_with": ["PBEsol, Reuss's bound, as under hydrostatic pressure", "PBEsol"]}, {"method": "PBEsol, Reuss's bound, as under hydrostatic pressure", "program": "our DFT code", "structure_from": "PBEsol", "calculation": "small strains", "values": {"bulk modulus": 43.2}, "minus_measured": {"bulk modulus": 3.5}, "vCPU_hours": 0.48, "longest_run": "Our DFT code, PBEsol relaxation in a fixed cell for the elastic constants (2 atoms, 19×19×19 k-mesh, 4 steps): 37 s on 16 vCPUs (AMD EPYC)", "time_is_shared_with": ["PBEsol, Hill's mean", "PBEsol"]}, {"method": "revPBE", "program": "our DFT code", "structure_from": "revPBE", "calculation": "small strains", "values": {"elastic constant C₁₁": 81.7, "elastic constant C₁₂": 21.9, "elastic constant C₁₃": 16.4, "elastic constant C₃₃": 25.3, "elastic constant C₄₄": 22.0, "elastic constant C₆₆": 29.9}, "minus_measured": {"elastic constant C₁₁": -17.7, "elastic constant C₁₂": -9.0, "elastic constant C₁₃": -10.0, "elastic constant C₃₃": -19.2, "elastic constant C₄₄": -17.5, "elastic constant C₆₆": -4.3}, "vCPU_hours": 0.57, "longest_run": "Our DFT code, revPBE relaxation in a fixed cell for the elastic constants (2 atoms, 19×19×19 k-mesh, 5 steps): 43 s on 16 vCPUs (Intel Xeon)", "time_is_shared_with": ["revPBE, Hill's mean", "revPBE, Reuss's bound, as under hydrostatic pressure"]}, {"method": "revPBE, Hill's mean", "program": "our DFT code", "structure_from": "revPBE", "calculation": "small strains", "values": {"bulk modulus": 28.3}, "minus_measured": {"bulk modulus": -11.4}, "vCPU_hours": 0.57, "longest_run": "Our DFT code, revPBE relaxation in a fixed cell for the elastic constants (2 atoms, 19×19×19 k-mesh, 5 steps): 43 s on 16 vCPUs (Intel Xeon)", "time_is_shared_with": ["revPBE, Reuss's bound, as under hydrostatic pressure", "revPBE"]}, {"method": "revPBE, Reuss's bound, as under hydrostatic pressure", "program": "our DFT code", "structure_from": "revPBE", "calculation": "small strains", "values": {"bulk modulus": 23.5}, "minus_measured": {"bulk modulus": -16.2}, "vCPU_hours": 0.57, "longest_run": "Our DFT code, revPBE relaxation in a fixed cell for the elastic constants (2 atoms, 19×19×19 k-mesh, 5 steps): 43 s on 16 vCPUs (Intel Xeon)", "time_is_shared_with": ["revPBE, Hill's mean", "revPBE"]}, {"method": "RPBE", "program": "our DFT code", "structure_from": "RPBE", "calculation": "small strains", "values": {"elastic constant C₁₁": 78.0, "elastic constant C₁₂": 21.5, "elastic constant C₁₃": 15.2, "elastic constant C₃₃": 20.7, "elastic constant C₄₄": 19.4, "elastic constant C₆₆": 28.3}, "minus_measured": {"elastic constant C₁₁": -21.4, "elastic constant C₁₂": -9.4, "elastic constant C₁₃": -11.2, "elastic constant C₃₃": -23.8, "elastic constant C₄₄": -20.1, "elastic constant C₆₆": -5.9}, "vCPU_hours": 1.4, "longest_run": "Our DFT code, RPBE relaxation in a fixed cell for the elastic constants (2 atoms, 19×19×19 k-mesh, 5 steps): 1.9 min on 16 vCPUs (Intel Xeon)", "time_is_shared_with": ["RPBE, Hill's mean", "RPBE, Reuss's bound, as under hydrostatic pressure"]}, {"method": "RPBE, Hill's mean", "program": "our DFT code", "structure_from": "RPBE", "calculation": "small strains", "values": {"bulk modulus": 25.5}, "minus_measured": {"bulk modulus": -14.2}, "vCPU_hours": 1.4, "longest_run": "Our DFT code, RPBE relaxation in a fixed cell for the elastic constants (2 atoms, 19×19×19 k-mesh, 5 steps): 1.9 min on 16 vCPUs (Intel Xeon)", "time_is_shared_with": ["RPBE, Reuss's bound, as under hydrostatic pressure", "RPBE"]}, {"method": "RPBE, Reuss's bound, as under hydrostatic pressure", "program": "our DFT code", "structure_from": "RPBE", "calculation": "small strains", "values": {"bulk modulus": 19.9}, "minus_measured": {"bulk modulus": -19.8}, "vCPU_hours": 1.4, "longest_run": "Our DFT code, RPBE relaxation in a fixed cell for the elastic constants (2 atoms, 19×19×19 k-mesh, 5 steps): 1.9 min on 16 vCPUs (Intel Xeon)", "time_is_shared_with": ["RPBE, Hill's mean", "RPBE"]}], "GGAs with dispersion forces": [{"method": "BEEF-vdW", "program": "VASP 6.6.1", "structure_from": "BEEF-vdW", "calculation": "small strains", "values": {"elastic constant C₁₁": 72.8, "elastic constant C₁₂": 21.8, "elastic constant C₁₃": 16.5, "elastic constant C₃₃": 18.3, "elastic constant C₄₄": 18.3, "elastic constant C₆₆": 25.5}, "minus_measured": {"elastic constant C₁₁": -26.6, "elastic constant C₁₂": -9.1, "elastic constant C₁₃": -9.9, "elastic constant C₃₃": -26.2, "elastic constant C₄₄": -21.2, "elastic constant C₆₆": -8.7}}, {"method": "BEEF-vdW, Hill's mean", "program": "VASP 6.6.1", "structure_from": "BEEF-vdW", "calculation": "small strains", "values": {"bulk modulus": 24.3}, "minus_measured": {"bulk modulus": -15.4}}, {"method": "BEEF-vdW, Reuss's bound, as under hydrostatic pressure", "program": "VASP 6.6.1", "structure_from": "BEEF-vdW", "calculation": "small strains", "values": {"bulk modulus": 18.2}, "minus_measured": {"bulk modulus": -21.5}}, {"method": "optB86b-vdW", "program": "VASP 6.6.1", "structure_from": "optB86b-vdW", "calculation": "small strains", "values": {"elastic constant C₁₁": 96.4, "elastic constant C₁₂": 23.0, "elastic constant C₁₃": 23.7, "elastic constant C₃₃": 44.9, "elastic constant C₄₄": 35.9, "elastic constant C₆₆": 36.7}, "minus_measured": {"elastic constant C₁₁": -3.0, "elastic constant C₁₂": -7.9, "elastic constant C₁₃": -2.7, "elastic constant C₃₃": 0.4, "elastic constant C₄₄": -3.6, "elastic constant C₆₆": 2.5}}, {"method": "optB86b-vdW, Hill's mean", "program": "VASP 6.6.1", "structure_from": "optB86b-vdW", "calculation": "small strains", "values": {"bulk modulus": 39.5}, "minus_measured": {"bulk modulus": -0.2}}, {"method": "optB86b-vdW, Reuss's bound, as under hydrostatic pressure", "program": "VASP 6.6.1", "structure_from": "optB86b-vdW", "calculation": "small strains", "values": {"bulk modulus": 37.0}, "minus_measured": {"bulk modulus": -2.7}}, {"method": "optB88-vdW", "program": "VASP 6.6.1", "structure_from": "optB88-vdW", "calculation": "small strains", "values": {"elastic constant C₁₁": 90.3, "elastic constant C₁₂": 22.6, "elastic constant C₁₃": 21.0, "elastic constant C₃₃": 36.9, "elastic constant C₄₄": 29.1, "elastic constant C₆₆": 33.8}, "minus_measured": {"elastic constant C₁₁": -9.1, "elastic constant C₁₂": -8.3, "elastic constant C₁₃": -5.4, "elastic constant C₃₃": -7.6, "elastic constant C₄₄": -10.4, "elastic constant C₆₆": -0.4}}, {"method": "optB88-vdW, Hill's mean", "program": "VASP 6.6.1", "structure_from": "optB88-vdW", "calculation": "small strains", "values": {"bulk modulus": 35.3}, "minus_measured": {"bulk modulus": -4.4}}, {"method": "optB88-vdW, Reuss's bound, as under hydrostatic pressure", "program": "VASP 6.6.1", "structure_from": "optB88-vdW", "calculation": "small strains", "values": {"bulk modulus": 32.0}, "minus_measured": {"bulk modulus": -7.7}}, {"method": "PBE+D3", "program": "our DFT code", "structure_from": "PBE+D3", "calculation": "small strains", "values": {"elastic constant C₁₁": 106, "elastic constant C₁₂": 24.1, "elastic constant C₁₃": 28.4, "elastic constant C₃₃": 55.2, "elastic constant C₄₄": 46.3, "elastic constant C₆₆": 41.1}, "minus_measured": {"elastic constant C₁₁": 7, "elastic constant C₁₂": -6.8, "elastic constant C₁₃": 2.0, "elastic constant C₃₃": 10.7, "elastic constant C₄₄": 6.8, "elastic constant C₆₆": 6.9}, "vCPU_hours": 0.6, "longest_run": "Our DFT code, PBE+D3 relaxation in a fixed cell for the elastic constants (2 atoms, 19×19×19 k-mesh, 5 steps): 46 s on 16 vCPUs (Intel Xeon)", "time_is_shared_with": ["PBE+D3, Hill's mean", "PBE+D3, Reuss's bound, as under hydrostatic pressure"]}, {"method": "PBE+D3, Hill's mean", "program": "our DFT code", "structure_from": "PBE+D3", "calculation": "small strains", "values": {"bulk modulus": 45.8}, "minus_measured": {"bulk modulus": 6.1}, "vCPU_hours": 0.6, "longest_run": "Our DFT code, PBE+D3 relaxation in a fixed cell for the elastic constants (2 atoms, 19×19×19 k-mesh, 5 steps): 46 s on 16 vCPUs (Intel Xeon)", "time_is_shared_with": ["PBE+D3, Reuss's bound, as under hydrostatic pressure", "PBE+D3"]}, {"method": "PBE+D3, Reuss's bound, as under hydrostatic pressure", "program": "our DFT code", "structure_from": "PBE+D3", "calculation": "small strains", "values": {"bulk modulus": 43.9}, "minus_measured": {"bulk modulus": 4.2}, "vCPU_hours": 0.6, "longest_run": "Our DFT code, PBE+D3 relaxation in a fixed cell for the elastic constants (2 atoms, 19×19×19 k-mesh, 5 steps): 46 s on 16 vCPUs (Intel Xeon)", "time_is_shared_with": ["PBE+D3, Hill's mean", "PBE+D3"]}, {"method": "rev-vdW-DF2", "program": "VASP 6.6.1", "structure_from": "rev-vdW-DF2", "calculation": "small strains", "values": {"elastic constant C₁₁": 94.1, "elastic constant C₁₂": 22.5, "elastic constant C₁₃": 22.4, "elastic constant C₃₃": 42.2, "elastic constant C₄₄": 33.7, "elastic constant C₆₆": 35.8}, "minus_measured": {"elastic constant C₁₁": -5.3, "elastic constant C₁₂": -8.4, "elastic constant C₁₃": -4.0, "elastic constant C₃₃": -2.3, "elastic constant C₄₄": -5.8, "elastic constant C₆₆": 1.6}}, {"method": "rev-vdW-DF2, Hill's mean", "program": "VASP 6.6.1", "structure_from": "rev-vdW-DF2", "calculation": "small strains", "values": {"bulk modulus": 37.8}, "minus_measured": {"bulk modulus": -1.9}}, {"method": "rev-vdW-DF2, Reuss's bound, as under hydrostatic pressure", "program": "VASP 6.6.1", "structure_from": "rev-vdW-DF2", "calculation": "small strains", "values": {"bulk modulus": 35.2}, "minus_measured": {"bulk modulus": -4.5}}, {"method": "revPBE+D3", "program": "our DFT code", "structure_from": "revPBE+D3", "calculation": "small strains", "values": {"bulk modulus": 50.9, "elastic constant C₁₁": 113, "elastic constant C₁₂": 24.6, "elastic constant C₁₃": 32.8, "elastic constant C₃₃": 64.3, "elastic constant C₄₄": 57.4, "elastic constant C₆₆": 44.2}, "minus_measured": {"bulk modulus": 11.2, "elastic constant C₁₁": 14, "elastic constant C₁₂": -6.3, "elastic constant C₁₃": 6.4, "elastic constant C₃₃": 19.8, "elastic constant C₄₄": 17.9, "elastic constant C₆₆": 10.0}, "vCPU_hours": 0.96, "longest_run": "Our DFT code, revPBE+D3 relaxation in a fixed cell for the elastic constants (2 atoms, 19×19×19 k-mesh, 5 steps): 75 s on 16 vCPUs (Intel Xeon)"}, {"method": "rVV10", "program": "VASP 6.6.1", "structure_from": "rVV10", "calculation": "small strains", "values": {"elastic constant C₁₁": 86.3, "elastic constant C₁₂": 22.6, "elastic constant C₁₃": 21.4, "elastic constant C₃₃": 38.0, "elastic constant C₄₄": 26.1, "elastic constant C₆₆": 31.8}, "minus_measured": {"elastic constant C₁₁": -13.1, "elastic constant C₁₂": -8.3, "elastic constant C₁₃": -5.0, "elastic constant C₃₃": -6.5, "elastic constant C₄₄": -13.4, "elastic constant C₆₆": -2.4}}, {"method": "rVV10, Hill's mean", "program": "VASP 6.6.1", "structure_from": "rVV10", "calculation": "small strains", "values": {"bulk modulus": 35.2}, "minus_measured": {"bulk modulus": -4.5}}, {"method": "rVV10, Reuss's bound, as under hydrostatic pressure", "program": "VASP 6.6.1", "structure_from": "rVV10", "calculation": "small strains", "values": {"bulk modulus": 32.4}, "minus_measured": {"bulk modulus": -7.3}}, {"method": "vdW-DF-cx", "program": "VASP 6.6.1", "structure_from": "vdW-DF-cx", "calculation": "small strains", "values": {"elastic constant C₁₁": 102, "elastic constant C₁₂": 24.3, "elastic constant C₁₃": 26.5, "elastic constant C₃₃": 50.7, "elastic constant C₄₄": 41.7, "elastic constant C₆₆": 38.8}, "minus_measured": {"elastic constant C₁₁": 3, "elastic constant C₁₂": -6.6, "elastic constant C₁₃": 0.1, "elastic constant C₃₃": 6.2, "elastic constant C₄₄": 2.2, "elastic constant C₆₆": 4.6}}, {"method": "vdW-DF-cx, Hill's mean", "program": "VASP 6.6.1", "structure_from": "vdW-DF-cx", "calculation": "small strains", "values": {"bulk modulus": 43.3}, "minus_measured": {"bulk modulus": 3.6}}, {"method": "vdW-DF-cx, Reuss's bound, as under hydrostatic pressure", "program": "VASP 6.6.1", "structure_from": "vdW-DF-cx", "calculation": "small strains", "values": {"bulk modulus": 41.1}, "minus_measured": {"bulk modulus": 1.4}}, {"method": "vdW-DF2", "program": "VASP 6.6.1", "structure_from": "vdW-DF2", "calculation": "small strains", "values": {"elastic constant C₁₁": 59.4, "elastic constant C₁₂": 19.6, "elastic constant C₁₃": 14.8, "elastic constant C₃₃": 14.9, "elastic constant C₄₄": 10.6, "elastic constant C₆₆": 19.9}, "minus_measured": {"elastic constant C₁₁": -40.0, "elastic constant C₁₂": -11.3, "elastic constant C₁₃": -11.6, "elastic constant C₃₃": -29.6, "elastic constant C₄₄": -28.9, "elastic constant C₆₆": -14.3}}, {"method": "vdW-DF2, Hill's mean", "program": "VASP 6.6.1", "structure_from": "vdW-DF2", "calculation": "small strains", "values": {"bulk modulus": 20.3}, "minus_measured": {"bulk modulus": -19.4}}, {"method": "vdW-DF2, Reuss's bound, as under hydrostatic pressure", "program": "VASP 6.6.1", "structure_from": "vdW-DF2", "calculation": "small strains", "values": {"bulk modulus": 14.9}, "minus_measured": {"bulk modulus": -24.8}}, {"method": "vdW-DF3-opt2", "program": "VASP 6.6.1", "structure_from": "vdW-DF3-opt2", "calculation": "small strains", "values": {"elastic constant C₁₁": 95.5, "elastic constant C₁₂": 22.7, "elastic constant C₁₃": 23.2, "elastic constant C₃₃": 44.3, "elastic constant C₄₄": 35.3, "elastic constant C₆₆": 36.4}, "minus_measured": {"elastic constant C₁₁": -3.9, "elastic constant C₁₂": -8.2, "elastic constant C₁₃": -3.2, "elastic constant C₃₃": -0.2, "elastic constant C₄₄": -4.2, "elastic constant C₆₆": 2.2}}, {"method": "vdW-DF3-opt2, Hill's mean", "program": "VASP 6.6.1", "structure_from": "vdW-DF3-opt2", "calculation": "small strains", "values": {"bulk modulus": 39.0}, "minus_measured": {"bulk modulus": -0.7}}, {"method": "vdW-DF3-opt2, Reuss's bound, as under hydrostatic pressure", "program": "VASP 6.6.1", "structure_from": "vdW-DF3-opt2", "calculation": "small strains", "values": {"bulk modulus": 36.5}, "minus_measured": {"bulk modulus": -3.2}}], "meta-GGAs": [{"method": "LAK", "program": "VASP 6.6.1", "structure_from": "LAK", "calculation": "small strains", "caution": "Some of these results are doubtful; see the notes after them.", "values": {"elastic constant C₁₁": 63.7, "elastic constant C₁₂": 23.9, "elastic constant C₁₃": 14.7, "elastic constant C₃₃": 8.8, "elastic constant C₄₄": 9.1, "elastic constant C₆₆": 19.9}, "minus_measured": {"elastic constant C₁₁": -35.7, "elastic constant C₁₂": -7.0, "elastic constant C₁₃": -11.7, "elastic constant C₃₃": -35.7, "elastic constant C₄₄": -30.4, "elastic constant C₆₆": -14.3}}, {"method": "LAK, Hill's mean", "program": "VASP 6.6.1", "structure_from": "LAK", "calculation": "small strains", "caution": "Some of these results are doubtful; see the notes after them.", "values": {"bulk modulus": 17.1}, "minus_measured": {"bulk modulus": -22.6}}, {"method": "LAK, Reuss's bound, as under hydrostatic pressure", "program": "VASP 6.6.1", "structure_from": "LAK", "calculation": "small strains", "caution": "Some of these results are doubtful; see the notes after them.", "values": {"bulk modulus": 7.3}, "minus_measured": {"bulk modulus": -32.4}}, {"method": "MS2", "program": "VASP 6.6.1", "structure_from": "MS2", "calculation": "small strains", "values": {"elastic constant C₁₁": 108, "elastic constant C₁₂": 26.2, "elastic constant C₁₃": 29.6, "elastic constant C₃₃": 61.7, "elastic constant C₄₄": 48.3, "elastic constant C₆₆": 40.9}, "minus_measured": {"elastic constant C₁₁": 9, "elastic constant C₁₂": -4.7, "elastic constant C₁₃": 3.2, "elastic constant C₃₃": 17.2, "elastic constant C₄₄": 8.8, "elastic constant C₆₆": 6.7}}, {"method": "MS2, Hill's mean", "program": "VASP 6.6.1", "structure_from": "MS2", "calculation": "small strains", "values": {"bulk modulus": 48.4}, "minus_measured": {"bulk modulus": 8.7}}, {"method": "MS2, Reuss's bound, as under hydrostatic pressure", "program": "VASP 6.6.1", "structure_from": "MS2", "calculation": "small strains", "values": {"bulk modulus": 46.9}, "minus_measured": {"bulk modulus": 7.2}}, {"method": "OFR2", "program": "VASP 6.6.1", "structure_from": "OFR2", "calculation": "small strains", "values": {"elastic constant C₁₁": 114, "elastic constant C₁₂": 37.2, "elastic constant C₁₃": 33.4, "elastic constant C₃₃": 53.3, "elastic constant C₄₄": 38.7, "elastic constant C₆₆": 38.3}, "minus_measured": {"elastic constant C₁₁": 15, "elastic constant C₁₂": 6.3, "elastic constant C₁₃": 7.0, "elastic constant C₃₃": 8.8, "elastic constant C₄₄": -0.8, "elastic constant C₆₆": 4.1}}, {"method": "OFR2, Hill's mean", "program": "VASP 6.6.1", "structure_from": "OFR2", "calculation": "small strains", "values": {"bulk modulus": 50.6}, "minus_measured": {"bulk modulus": 10.9}}, {"method": "OFR2, Reuss's bound, as under hydrostatic pressure", "program": "VASP 6.6.1", "structure_from": "OFR2", "calculation": "small strains", "values": {"bulk modulus": 46.9}, "minus_measured": {"bulk modulus": 7.2}}, {"method": "r²SCAN", "program": "our DFT code", "structure_from": "r²SCAN", "calculation": "small strains", "values": {"elastic constant C₁₁": 96.4, "elastic constant C₁₂": 25.2, "elastic constant C₁₃": 19.6, "elastic constant C₃₃": 31.6, "elastic constant C₄₄": 30.1, "elastic constant C₆₆": 35.6}, "minus_measured": {"elastic constant C₁₁": -3.0, "elastic constant C₁₂": -5.7, "elastic constant C₁₃": -6.8, "elastic constant C₃₃": -12.9, "elastic constant C₄₄": -9.4, "elastic constant C₆₆": 1.4}, "vCPU_hours": 0.9, "longest_run": "Our DFT code, r²SCAN relaxation in a fixed cell for the elastic constants (2 atoms, 19×19×19 k-mesh, 5 steps): 70 s on 16 vCPUs (AMD EPYC)", "time_is_shared_with": ["r²SCAN, Hill's mean", "r²SCAN, Reuss's bound, as under hydrostatic pressure"]}, {"method": "r²SCAN", "program": "VASP 6.6.1", "structure_from": "r²SCAN", "calculation": "small strains", "values": {"elastic constant C₁₁": 97.1, "elastic constant C₁₂": 25.6, "elastic constant C₁₃": 19.3, "elastic constant C₃₃": 31.9, "elastic constant C₄₄": 30.0, "elastic constant C₆₆": 35.7}, "minus_measured": {"elastic constant C₁₁": -2.3, "elastic constant C₁₂": -5.3, "elastic constant C₁₃": -7.1, "elastic constant C₃₃": -12.6, "elastic constant C₄₄": -9.5, "elastic constant C₆₆": 1.5}}, {"method": "r²SCAN+D3", "program": "our DFT code", "structure_from": "r²SCAN+D3", "calculation": "small strains", "values": {"elastic constant C₁₁": 105, "elastic constant C₁₂": 25.3, "elastic constant C₁₃": 22.7, "elastic constant C₃₃": 42.2, "elastic constant C₄₄": 38.9, "elastic constant C₆₆": 39.7}, "minus_measured": {"elastic constant C₁₁": 6, "elastic constant C₁₂": -5.6, "elastic constant C₁₃": -3.7, "elastic constant C₃₃": -2.3, "elastic constant C₄₄": -0.6, "elastic constant C₆₆": 5.5}, "vCPU_hours": 1.4, "longest_run": "Our DFT code, r²SCAN+D3 relaxation in a fixed cell for the elastic constants (2 atoms, 19×19×19 k-mesh, 5 steps): 2.0 min on 16 vCPUs (Intel Xeon)", "time_is_shared_with": ["r²SCAN+D3, Hill's mean", "r²SCAN+D3, Reuss's bound, as under hydrostatic pressure"]}, {"method": "r²SCAN+D3, Hill's mean", "program": "our DFT code", "structure_from": "r²SCAN+D3", "calculation": "small strains", "values": {"bulk modulus": 39.9}, "minus_measured": {"bulk modulus": 0.2}, "vCPU_hours": 1.4, "longest_run": "Our DFT code, r²SCAN+D3 relaxation in a fixed cell for the elastic constants (2 atoms, 19×19×19 k-mesh, 5 steps): 2.0 min on 16 vCPUs (Intel Xeon)", "time_is_shared_with": ["r²SCAN+D3, Reuss's bound, as under hydrostatic pressure", "r²SCAN+D3"]}, {"method": "r²SCAN+D3, Reuss's bound, as under hydrostatic pressure", "program": "our DFT code", "structure_from": "r²SCAN+D3", "calculation": "small strains", "values": {"bulk modulus": 36.0}, "minus_measured": {"bulk modulus": -3.7}, "vCPU_hours": 1.4, "longest_run": "Our DFT code, r²SCAN+D3 relaxation in a fixed cell for the elastic constants (2 atoms, 19×19×19 k-mesh, 5 steps): 2.0 min on 16 vCPUs (Intel Xeon)", "time_is_shared_with": ["r²SCAN+D3, Hill's mean", "r²SCAN+D3"]}, {"method": "r²SCAN+D4", "program": "our DFT code", "structure_from": "r²SCAN+D4", "calculation": "small strains", "values": {"elastic constant C₁₁": 102, "elastic constant C₁₂": 25.4, "elastic constant C₁₃": 21.9, "elastic constant C₃₃": 39.3, "elastic constant C₄₄": 36.3, "elastic constant C₆₆": 38.5}, "minus_measured": {"elastic constant C₁₁": 3, "elastic constant C₁₂": -5.5, "elastic constant C₁₃": -4.5, "elastic constant C₃₃": -5.2, "elastic constant C₄₄": -3.2, "elastic constant C₆₆": 4.3}, "vCPU_hours": 1.3, "longest_run": "Our DFT code, r²SCAN+D4 relaxation in a fixed cell for the elastic constants (2 atoms, 19×19×19 k-mesh, 5 steps): 95 s on 16 vCPUs (Intel Xeon)", "time_is_shared_with": ["r²SCAN+D4, Hill's mean", "r²SCAN+D4, Reuss's bound, as under hydrostatic pressure"]}, {"method": "r²SCAN+D4, Hill's mean", "program": "our DFT code", "structure_from": "r²SCAN+D4", "calculation": "small strains", "values": {"bulk modulus": 38.3}, "minus_measured": {"bulk modulus": -1.4}, "vCPU_hours": 1.3, "longest_run": "Our DFT code, r²SCAN+D4 relaxation in a fixed cell for the elastic constants (2 atoms, 19×19×19 k-mesh, 5 steps): 95 s on 16 vCPUs (Intel Xeon)", "time_is_shared_with": ["r²SCAN+D4, Reuss's bound, as under hydrostatic pressure", "r²SCAN+D4"]}, {"method": "r²SCAN+D4, Reuss's bound, as under hydrostatic pressure", "program": "our DFT code", "structure_from": "r²SCAN+D4", "calculation": "small strains", "values": {"bulk modulus": 34.2}, "minus_measured": {"bulk modulus": -5.5}, "vCPU_hours": 1.3, "longest_run": "Our DFT code, r²SCAN+D4 relaxation in a fixed cell for the elastic constants (2 atoms, 19×19×19 k-mesh, 5 steps): 95 s on 16 vCPUs (Intel Xeon)", "time_is_shared_with": ["r²SCAN+D4, Hill's mean", "r²SCAN+D4"]}, {"method": "r²SCAN+rVV10", "program": "our DFT code", "structure_from": "r²SCAN+rVV10", "calculation": "small strains", "values": {"elastic constant C₁₁": 104, "elastic constant C₁₂": 25.8, "elastic constant C₁₃": 23.2, "elastic constant C₃₃": 42.5, "elastic constant C₄₄": 38.4, "elastic constant C₆₆": 39.1}, "minus_measured": {"elastic constant C₁₁": 5, "elastic constant C₁₂": -5.1, "elastic constant C₁₃": -3.2, "elastic constant C₃₃": -2.0, "elastic constant C₄₄": -1.1, "elastic constant C₆₆": 4.9}, "vCPU_hours": 0.65, "longest_run": "Our DFT code, r²SCAN+rVV10 relaxation in a fixed cell for the elastic constants (2 atoms, 19×19×19 k-mesh, 4 steps): 37 s on 16 vCPUs (AMD EPYC)", "time_is_shared_with": ["r²SCAN+rVV10, Hill's mean", "r²SCAN+rVV10, Reuss's bound, as under hydrostatic pressure"]}, {"method": "r²SCAN+rVV10, Hill's mean", "program": "our DFT code", "structure_from": "r²SCAN+rVV10", "calculation": "small strains", "values": {"bulk modulus": 40.1}, "minus_measured": {"bulk modulus": 0.4}, "vCPU_hours": 0.65, "longest_run": "Our DFT code, r²SCAN+rVV10 relaxation in a fixed cell for the elastic constants (2 atoms, 19×19×19 k-mesh, 4 steps): 37 s on 16 vCPUs (AMD EPYC)", "time_is_shared_with": ["r²SCAN+rVV10, Reuss's bound, as under hydrostatic pressure", "r²SCAN+rVV10"]}, {"method": "r²SCAN+rVV10, Reuss's bound at 300 K", "program": "Our DFT code; the learned potential PET-OMAD; the learned potential PET-MAD; the learned potential PET-OMat", "structure_from": "r²SCAN+rVV10", "calculation": "quasi-harmonic phonons", "notes": ["Learned potentials only chose its wavevectors and screened its stability."], "values": {"bulk modulus": 32.1}, "details": {"bulk modulus": "and 35.0 at 0 K without vibrations"}, "minus_measured": {"bulk modulus": -7.6}, "vCPU_hours": 12, "longest_run": "Our DFT code, r²SCAN+rVV10 single point (8 atoms, 128 k-points): 96 s on 16 vCPUs (Intel Xeon)"}, {"method": "r²SCAN+rVV10, Reuss's bound, as under hydrostatic pressure", "program": "our DFT code", "structure_from": "r²SCAN+rVV10", "calculation": "small strains", "values": {"bulk modulus": 36.4}, "minus_measured": {"bulk modulus": -3.3}, "vCPU_hours": 0.65, "longest_run": "Our DFT code, r²SCAN+rVV10 relaxation in a fixed cell for the elastic constants (2 atoms, 19×19×19 k-mesh, 4 steps): 37 s on 16 vCPUs (AMD EPYC)", "time_is_shared_with": ["r²SCAN+rVV10, Hill's mean", "r²SCAN+rVV10"]}, {"method": "r²SCAN, Hill's mean", "program": "our DFT code", "structure_from": "r²SCAN", "calculation": "small strains", "values": {"bulk modulus": 34.1}, "minus_measured": {"bulk modulus": -5.6}, "vCPU_hours": 0.9, "longest_run": "Our DFT code, r²SCAN relaxation in a fixed cell for the elastic constants (2 atoms, 19×19×19 k-mesh, 5 steps): 70 s on 16 vCPUs (AMD EPYC)", "time_is_shared_with": ["r²SCAN, Reuss's bound, as under hydrostatic pressure", "r²SCAN"]}, {"method": "r²SCAN, Hill's mean", "program": "VASP 6.6.1", "structure_from": "r²SCAN", "calculation": "small strains", "values": {"bulk modulus": 34.2}, "minus_measured": {"bulk modulus": -5.5}}, {"method": "r²SCAN, Reuss's bound, as under hydrostatic pressure", "program": "our DFT code", "structure_from": "r²SCAN", "calculation": "small strains", "values": {"bulk modulus": 28.9}, "minus_measured": {"bulk modulus": -10.8}, "vCPU_hours": 0.9, "longest_run": "Our DFT code, r²SCAN relaxation in a fixed cell for the elastic constants (2 atoms, 19×19×19 k-mesh, 5 steps): 70 s on 16 vCPUs (AMD EPYC)", "time_is_shared_with": ["r²SCAN, Hill's mean", "r²SCAN"]}, {"method": "r²SCAN, Reuss's bound, as under hydrostatic pressure", "program": "VASP 6.6.1", "structure_from": "r²SCAN", "calculation": "small strains", "values": {"bulk modulus": 29.0}, "minus_measured": {"bulk modulus": -10.7}}, {"method": "SCAN", "program": "VASP 6.6.1", "structure_from": "SCAN", "calculation": "small strains", "caution": "Some of these results are doubtful; see the notes after them.", "values": {"elastic constant C₁₁": 114, "elastic constant C₁₂": 25.4, "elastic constant C₁₃": 36.3, "elastic constant C₃₃": 56.7, "elastic constant C₄₄": 39.7, "elastic constant C₆₆": 44.5}, "minus_measured": {"elastic constant C₁₁": 15, "elastic constant C₁₂": -5.5, "elastic constant C₁₃": 9.9, "elastic constant C₃₃": 12.2, "elastic constant C₄₄": 0.2, "elastic constant C₆₆": 10.3}, "notes_on_the_results": {"notes": ["The constants are rough, as the different strains' results disagree by up to 7 GPa."]}}, {"method": "SCAN, Hill's mean", "program": "VASP 6.6.1", "structure_from": "SCAN", "calculation": "small strains", "caution": "Some of these results are doubtful; see the notes after them.", "values": {"bulk modulus": 51.3}, "minus_measured": {"bulk modulus": 11.6}, "notes_on_the_results": {"notes": ["The constants are rough, as the different strains' results disagree by up to 7 GPa."]}}, {"method": "SCAN, Reuss's bound, as under hydrostatic pressure", "program": "VASP 6.6.1", "structure_from": "SCAN", "calculation": "small strains", "caution": "Some of these results are doubtful; see the notes after them.", "values": {"bulk modulus": 49.0}, "minus_measured": {"bulk modulus": 9.3}, "notes_on_the_results": {"notes": ["The constants are rough, as the different strains' results disagree by up to 7 GPa."]}}], "hybrid functionals": [{"method": "B3LYP", "program": "our DFT code", "structure_from": "B3LYP", "calculation": "small strains in a hybrid", "qualified_as": {"elastic constant C₁₁": "from a calculation that gave no moduli", "elastic constant C₁₂": "from a calculation that gave no moduli", "elastic constant C₁₃": "from a calculation that gave no moduli", "elastic constant C₃₃": "from a calculation that gave no moduli", "elastic constant C₄₄": "from a calculation that gave no moduli", "elastic constant C₆₆": "from a calculation that gave no moduli"}, "notes": ["Our DFT code strained the relaxed crystal in B3LYP. Its stresses are corrected for a coarse k-mesh by runs of r²SCAN."], "caution": "Some of these results are doubtful; see the notes after them.", "values": {"elastic constant C₁₁": 34.2, "elastic constant C₁₂": 6.8, "elastic constant C₁₃": 0.0, "elastic constant C₃₃": 0.1, "elastic constant C₄₄": 0.0, "elastic constant C₆₆": 13.7}, "vCPU_hours": 1.7, "longest_run": "Our DFT code, B3LYP relaxation in a fixed cell for the elastic constants (2 atoms, 49 k-points, cell with vacuum, 3 steps): 2.1 min on 16 vCPUs (AMD EPYC)", "notes_on_the_results": {"notes": ["Its layers, chains or molecules are all but unbound in this functional, so its volume probably depends on where the relaxation stopped."]}}, {"method": "HSE06+D3", "program": "our DFT code", "structure_from": "HSE06+D3", "calculation": "small strains in HSE06", "notes": ["Our DFT code strained the relaxed crystal in HSE06+D3. Its stresses are corrected for a coarse k-mesh by runs of r²SCAN+rVV10."], "caution": "Some of these results are doubtful; see the notes after them.", "values": {"elastic constant C₁₁": 121, "elastic constant C₁₂": 25.7, "elastic constant C₁₃": 29.9, "elastic constant C₃₃": 62.5, "elastic constant C₄₄": 61.1, "elastic constant C₆₆": 47.4}, "minus_measured": {"elastic constant C₁₁": 22, "elastic constant C₁₂": -5.2, "elastic constant C₁₃": 3.5, "elastic constant C₃₃": 18.0, "elastic constant C₄₄": 21.6, "elastic constant C₆₆": 13.2}, "vCPU_hours": 7.0, "longest_run": "Our DFT code, HSE06+D3 relaxation in a fixed cell for the elastic constants (2 atoms, 9×9×9 k-mesh, 5 steps): 3.4 min on 16 vCPUs (AMD EPYC)", "time_is_shared_with": ["HSE06+D3, Hill's mean", "HSE06+D3, Reuss's bound, as under hydrostatic pressure"], "notes_on_the_results": {"notes": ["With 1,000 k-points on the coarse mesh in place of 729, the bulk and shear moduli are 51.1 and 38.9 GPa, and single strains' stiffnesses move by up to 2%."]}}, {"method": "HSE06+D3, Hill's mean", "program": "our DFT code", "structure_from": "HSE06+D3", "calculation": "small strains in HSE06", "notes": ["Our DFT code strained the relaxed crystal in HSE06+D3. Its stresses are corrected for a coarse k-mesh by runs of r²SCAN+rVV10."], "caution": "Some of these results are doubtful; see the notes after them.", "values": {"bulk modulus": 50.6}, "minus_measured": {"bulk modulus": 10.9}, "vCPU_hours": 7.0, "longest_run": "Our DFT code, HSE06+D3 relaxation in a fixed cell for the elastic constants (2 atoms, 9×9×9 k-mesh, 5 steps): 3.4 min on 16 vCPUs (AMD EPYC)", "time_is_shared_with": ["HSE06+D3, Reuss's bound, as under hydrostatic pressure", "HSE06+D3"], "notes_on_the_results": {"notes": ["With 1,000 k-points on the coarse mesh in place of 729, the bulk and shear moduli are 51.1 and 38.9 GPa, and single strains' stiffnesses move by up to 2%."]}}, {"method": "HSE06+D3, Reuss's bound, as under hydrostatic pressure", "program": "our DFT code", "structure_from": "HSE06+D3", "calculation": "small strains in HSE06", "notes": ["Our DFT code strained the relaxed crystal in HSE06+D3. Its stresses are corrected for a coarse k-mesh by runs of r²SCAN+rVV10."], "caution": "Some of these results are doubtful; see the notes after them.", "values": {"bulk modulus": 48.5}, "minus_measured": {"bulk modulus": 8.8}, "vCPU_hours": 7.0, "longest_run": "Our DFT code, HSE06+D3 relaxation in a fixed cell for the elastic constants (2 atoms, 9×9×9 k-mesh, 5 steps): 3.4 min on 16 vCPUs (AMD EPYC)", "time_is_shared_with": ["HSE06+D3, Hill's mean", "HSE06+D3"], "notes_on_the_results": {"notes": ["With 1,000 k-points on the coarse mesh in place of 729, the bulk and shear moduli are 51.1 and 38.9 GPa, and single strains' stiffnesses move by up to 2%."]}}, {"method": "HSEsol", "program": "our DFT code", "structure_from": "HSEsol", "calculation": "small strains in a hybrid", "notes": ["Our DFT code strained the relaxed crystal in HSEsol. Its stresses are corrected for a coarse k-mesh by runs of r²SCAN."], "caution": "Some of these results are doubtful; see the notes after them.", "values": {"elastic constant C₁₁": 111, "elastic constant C₁₂": 26.1, "elastic constant C₁₃": 25.4, "elastic constant C₃₃": 49.5, "elastic constant C₄₄": 44.6, "elastic constant C₆₆": 42.6}, "minus_measured": {"elastic constant C₁₁": 12, "elastic constant C₁₂": -4.8, "elastic constant C₁₃": -1.0, "elastic constant C₃₃": 5.0, "elastic constant C₄₄": 5.1, "elastic constant C₆₆": 8.4}, "vCPU_hours": 6.7, "longest_run": "Our DFT code, HSEsol relaxation in a fixed cell for the elastic constants (2 atoms, 9×9×9 k-mesh, 5 steps): 5.5 min on 16 vCPUs (Intel Xeon)", "time_is_shared_with": ["HSEsol, Hill's mean", "HSEsol, Reuss's bound, as under hydrostatic pressure"], "notes_on_the_results": {"notes": ["With 1,000 k-points on the coarse mesh in place of 729, the bulk and shear moduli are 44.1 and 32.8 GPa, and single strains' stiffnesses move by up to 2%."]}}, {"method": "HSEsol, Hill's mean", "program": "our DFT code", "structure_from": "HSEsol", "calculation": "small strains in a hybrid", "notes": ["Our DFT code strained the relaxed crystal in HSEsol. Its stresses are corrected for a coarse k-mesh by runs of r²SCAN."], "caution": "Some of these results are doubtful; see the notes after them.", "values": {"bulk modulus": 44.1}, "minus_measured": {"bulk modulus": 4.4}, "vCPU_hours": 6.7, "longest_run": "Our DFT code, HSEsol relaxation in a fixed cell for the elastic constants (2 atoms, 9×9×9 k-mesh, 5 steps): 5.5 min on 16 vCPUs (Intel Xeon)", "time_is_shared_with": ["HSEsol, Reuss's bound, as under hydrostatic pressure", "HSEsol"], "notes_on_the_results": {"notes": ["With 1,000 k-points on the coarse mesh in place of 729, the bulk and shear moduli are 44.1 and 32.8 GPa, and single strains' stiffnesses move by up to 2%."]}}, {"method": "HSEsol, Reuss's bound, as under hydrostatic pressure", "program": "our DFT code", "structure_from": "HSEsol", "calculation": "small strains in a hybrid", "notes": ["Our DFT code strained the relaxed crystal in HSEsol. Its stresses are corrected for a coarse k-mesh by runs of r²SCAN."], "caution": "Some of these results are doubtful; see the notes after them.", "values": {"bulk modulus": 40.9}, "minus_measured": {"bulk modulus": 1.2}, "vCPU_hours": 6.7, "longest_run": "Our DFT code, HSEsol relaxation in a fixed cell for the elastic constants (2 atoms, 9×9×9 k-mesh, 5 steps): 5.5 min on 16 vCPUs (Intel Xeon)", "time_is_shared_with": ["HSEsol, Hill's mean", "HSEsol"], "notes_on_the_results": {"notes": ["With 1,000 k-points on the coarse mesh in place of 729, the bulk and shear moduli are 44.1 and 32.8 GPa, and single strains' stiffnesses move by up to 2%."]}}, {"method": "PBE0", "program": "our DFT code", "structure_from": "PBE0", "calculation": "small strains in a hybrid", "notes": ["Our DFT code strained the relaxed crystal in PBE0. Its stresses are corrected for a coarse k-mesh by runs of r²SCAN."], "caution": "Some of these results are doubtful; see the notes after them.", "values": {"elastic constant C₁₁": 103, "elastic constant C₁₂": 30.1, "elastic constant C₁₃": 21.3, "elastic constant C₃₃": 33.7, "elastic constant C₄₄": 34.6, "elastic constant C₆₆": 36.5}, "minus_measured": {"elastic constant C₁₁": 4, "elastic constant C₁₂": -0.8, "elastic constant C₁₃": -5.1, "elastic constant C₃₃": -10.8, "elastic constant C₄₄": -4.9, "elastic constant C₆₆": 2.3}, "vCPU_hours": 7.9, "longest_run": "Our DFT code, PBE0 single point for the elastic constants (2 atoms, 1,024 k-points): 3.8 min on 16 vCPUs (Intel Xeon)", "time_is_shared_with": ["PBE0, Hill's mean", "PBE0, Reuss's bound, as under hydrostatic pressure"], "notes_on_the_results": {"notes": ["With 1,024 k-points on the coarse mesh in place of 729, the bulk and shear moduli are 36.8 and 28.2 GPa, and single strains' stiffnesses move by up to 11%."]}}, {"method": "PBE0, Hill's mean", "program": "our DFT code", "structure_from": "PBE0", "calculation": "small strains in a hybrid", "notes": ["Our DFT code strained the relaxed crystal in PBE0. Its stresses are corrected for a coarse k-mesh by runs of r²SCAN."], "caution": "Some of these results are doubtful; see the notes after them.", "values": {"bulk modulus": 36.9}, "minus_measured": {"bulk modulus": -2.8}, "vCPU_hours": 7.9, "longest_run": "Our DFT code, PBE0 single point for the elastic constants (2 atoms, 1,024 k-points): 3.8 min on 16 vCPUs (Intel Xeon)", "time_is_shared_with": ["PBE0, Reuss's bound, as under hydrostatic pressure", "PBE0"], "notes_on_the_results": {"notes": ["With 1,024 k-points on the coarse mesh in place of 729, the bulk and shear moduli are 36.8 and 28.2 GPa, and single strains' stiffnesses move by up to 11%."]}}, {"method": "PBE0, Reuss's bound, as under hydrostatic pressure", "program": "our DFT code", "structure_from": "PBE0", "calculation": "small strains in a hybrid", "notes": ["Our DFT code strained the relaxed crystal in PBE0. Its stresses are corrected for a coarse k-mesh by runs of r²SCAN."], "caution": "Some of these results are doubtful; see the notes after them.", "values": {"bulk modulus": 31.0}, "minus_measured": {"bulk modulus": -8.7}, "vCPU_hours": 7.9, "longest_run": "Our DFT code, PBE0 single point for the elastic constants (2 atoms, 1,024 k-points): 3.8 min on 16 vCPUs (Intel Xeon)", "time_is_shared_with": ["PBE0, Hill's mean", "PBE0"], "notes_on_the_results": {"notes": ["With 1,024 k-points on the coarse mesh in place of 729, the bulk and shear moduli are 36.8 and 28.2 GPa, and single strains' stiffnesses move by up to 11%."]}}, {"method": "r²SCAN0", "program": "our DFT code", "structure_from": "r²SCAN0", "calculation": "small strains in a hybrid", "notes": ["Our DFT code strained the relaxed crystal in r²SCAN0. Its stresses are corrected for a coarse k-mesh by runs of r²SCAN."], "caution": "Some of these results are doubtful; see the notes after them.", "values": {"elastic constant C₁₁": 104, "elastic constant C₁₂": 33.2, "elastic constant C₁₃": 21.0, "elastic constant C₃₃": 26.6, "elastic constant C₄₄": 32.3, "elastic constant C₆₆": 35.4}, "minus_measured": {"elastic constant C₁₁": 5, "elastic constant C₁₂": 2.3, "elastic constant C₁₃": -5.4, "elastic constant C₃₃": -17.9, "elastic constant C₄₄": -7.2, "elastic constant C₆₆": 1.2}, "vCPU_hours": 9.6, "longest_run": "Our DFT code, r²SCAN0 relaxation in a fixed cell for the elastic constants (2 atoms, 9×9×9 k-mesh, 4 steps): 7.9 min on 16 vCPUs (AMD EPYC)", "time_is_shared_with": ["r²SCAN0, Hill's mean", "r²SCAN0, Reuss's bound, as under hydrostatic pressure"], "notes_on_the_results": {"notes": ["With 1,024 k-points on the coarse mesh in place of 729, the bulk and shear moduli are 34.2 and 26.6 GPa, and single strains' stiffnesses move by up to 17%."]}}, {"method": "r²SCAN0, Hill's mean", "program": "our DFT code", "structure_from": "r²SCAN0", "calculation": "small strains in a hybrid", "notes": ["Our DFT code strained the relaxed crystal in r²SCAN0. Its stresses are corrected for a coarse k-mesh by runs of r²SCAN."], "caution": "Some of these results are doubtful; see the notes after them.", "values": {"bulk modulus": 34.4}, "minus_measured": {"bulk modulus": -5.3}, "vCPU_hours": 9.6, "longest_run": "Our DFT code, r²SCAN0 relaxation in a fixed cell for the elastic constants (2 atoms, 9×9×9 k-mesh, 4 steps): 7.9 min on 16 vCPUs (AMD EPYC)", "time_is_shared_with": ["r²SCAN0, Reuss's bound, as under hydrostatic pressure", "r²SCAN0"], "notes_on_the_results": {"notes": ["With 1,024 k-points on the coarse mesh in place of 729, the bulk and shear moduli are 34.2 and 26.6 GPa, and single strains' stiffnesses move by up to 17%."]}}, {"method": "r²SCAN0, Reuss's bound, as under hydrostatic pressure", "program": "our DFT code", "structure_from": "r²SCAN0", "calculation": "small strains in a hybrid", "notes": ["Our DFT code strained the relaxed crystal in r²SCAN0. Its stresses are corrected for a coarse k-mesh by runs of r²SCAN."], "caution": "Some of these results are doubtful; see the notes after them.", "values": {"bulk modulus": 26.0}, "minus_measured": {"bulk modulus": -13.7}, "vCPU_hours": 9.6, "longest_run": "Our DFT code, r²SCAN0 relaxation in a fixed cell for the elastic constants (2 atoms, 9×9×9 k-mesh, 4 steps): 7.9 min on 16 vCPUs (AMD EPYC)", "time_is_shared_with": ["r²SCAN0, Hill's mean", "r²SCAN0"], "notes_on_the_results": {"notes": ["With 1,024 k-points on the coarse mesh in place of 729, the bulk and shear moduli are 34.2 and 26.6 GPa, and single strains' stiffnesses move by up to 17%."]}}, {"method": "r²SCANh", "program": "our DFT code", "structure_from": "r²SCANh", "calculation": "small strains in a hybrid", "notes": ["Our DFT code strained the relaxed crystal in r²SCANh. Its stresses are corrected for a coarse k-mesh by runs of r²SCAN."], "caution": "Some of these results are doubtful; see the notes after them.", "values": {"elastic constant C₁₁": 100, "elastic constant C₁₂": 27.7, "elastic constant C₁₃": 19.9, "elastic constant C₃₃": 31.0, "elastic constant C₄₄": 31.1, "elastic constant C₆₆": 36.1}, "minus_measured": {"elastic constant C₁₁": 1, "elastic constant C₁₂": -3.2, "elastic constant C₁₃": -6.5, "elastic constant C₃₃": -13.5, "elastic constant C₄₄": -8.4, "elastic constant C₆₆": 1.9}, "vCPU_hours": 7.3, "longest_run": "Our DFT code, r²SCANh relaxation in a fixed cell for the elastic constants (2 atoms, 9×9×9 k-mesh, 3 steps): 4.3 min on 16 vCPUs (Intel Xeon)", "time_is_shared_with": ["r²SCANh, Hill's mean", "r²SCANh, Reuss's bound, as under hydrostatic pressure"], "notes_on_the_results": {"notes": ["With 1,024 k-points on the coarse mesh in place of 729, the bulk and shear moduli are 34.6 and 25.6 GPa, and single strains' stiffnesses move by up to 4%."]}}, {"method": "r²SCANh, Hill's mean", "program": "our DFT code", "structure_from": "r²SCANh", "calculation": "small strains in a hybrid", "notes": ["Our DFT code strained the relaxed crystal in r²SCANh. Its stresses are corrected for a coarse k-mesh by runs of r²SCAN."], "caution": "Some of these results are doubtful; see the notes after them.", "values": {"bulk modulus": 34.7}, "minus_measured": {"bulk modulus": -5.0}, "vCPU_hours": 7.3, "longest_run": "Our DFT code, r²SCANh relaxation in a fixed cell for the elastic constants (2 atoms, 9×9×9 k-mesh, 3 steps): 4.3 min on 16 vCPUs (Intel Xeon)", "time_is_shared_with": ["r²SCANh, Reuss's bound, as under hydrostatic pressure", "r²SCANh"], "notes_on_the_results": {"notes": ["With 1,024 k-points on the coarse mesh in place of 729, the bulk and shear moduli are 34.6 and 25.6 GPa, and single strains' stiffnesses move by up to 4%."]}}, {"method": "r²SCANh, Reuss's bound, as under hydrostatic pressure", "program": "our DFT code", "structure_from": "r²SCANh", "calculation": "small strains in a hybrid", "notes": ["Our DFT code strained the relaxed crystal in r²SCANh. Its stresses are corrected for a coarse k-mesh by runs of r²SCAN."], "caution": "Some of these results are doubtful; see the notes after them.", "values": {"bulk modulus": 28.8}, "minus_measured": {"bulk modulus": -10.9}, "vCPU_hours": 7.3, "longest_run": "Our DFT code, r²SCANh relaxation in a fixed cell for the elastic constants (2 atoms, 9×9×9 k-mesh, 3 steps): 4.3 min on 16 vCPUs (Intel Xeon)", "time_is_shared_with": ["r²SCANh, Hill's mean", "r²SCANh"], "notes_on_the_results": {"notes": ["With 1,024 k-points on the coarse mesh in place of 729, the bulk and shear moduli are 34.6 and 25.6 GPa, and single strains' stiffnesses move by up to 4%."]}}], "the RPA": [{"method": "RPA", "program": "our DFT code", "structure_from": "r²SCAN+rVV10", "calculation": "the RPA on the bulk modulus", "qualified_as": {"bulk modulus": "Reuss's bound; only a stand-in for this quantity"}, "uncertainty_of_the_calculation": {"bulk modulus": 5.5}, "values": {"bulk modulus": 37.0}, "vCPU_hours": 139, "longest_run": "Our DFT code, RPA@r²SCAN total energy at reduced cutoffs with its ground state (2 atoms, 6×6×6 k-mesh, 132 empty bands, 200 eV response cutoff): 30 min on 32 vCPUs (Intel Xeon)"}]}, "without_a_value": [{"methods": ["AFQMC on the volume"], "why": "Our set-up doesn't run it: As it's set up here, AFQMC walks closed shells at one k-point, so it takes only an insulator without moments, and this crystal isn't one."}, {"methods": ["quasi-harmonic phonons (functional: PBEsol)"], "why": "Our set-up doesn't run it: A crystal of layers, chains or molecules needs r2SCAN for its expansion, since that comes with the dispersion that holds them together."}, {"methods": ["quasi-harmonic phonons in a learned potential (potential: PET-MAD)", "quasi-harmonic phonons in a learned potential (potential: PET-OMAD)", "quasi-harmonic phonons in a learned potential (potential: PET-OMat)"], "why": "Our set-up doesn't run it: These potentials have no dispersion, so they give no expansion for a crystal of layers, chains or molecules."}, {"methods": ["small strains, on revTPSS in VASP"], "why": "It ran, and gave no value of this that we count. Its report says: Stiffness: no reliable result. The energy jumps in a strained cell, as it does where the electrons end in another state, so the stresses give no reliable elastic constants."}], "notes_on_the_results": {"notes_on_several_methods": [{"methods": ["BLYP", "LAK", "LAK, Hill's mean", "LAK, Reuss's bound, as under hydrostatic pressure", "B3LYP"], "note": "Its relaxation moved far from the starting structure, so its bonding may differ from the real crystal's."}, {"methods": ["HSE06+D3", "HSE06+D3, Hill's mean", "HSE06+D3, Reuss's bound, as under hydrostatic pressure", "HSEsol", "HSEsol, Hill's mean", "HSEsol, Reuss's bound, as under hydrostatic pressure", "PBE0", "PBE0, Hill's mean", "PBE0, Reuss's bound, as under hydrostatic pressure", "r²SCAN0", "r²SCAN0, Hill's mean", "r²SCAN0, Reuss's bound, as under hydrostatic pressure", "r²SCANh", "r²SCANh, Hill's mean", "r²SCANh, Reuss's bound, as under hydrostatic pressure"], "note": "r²SCAN has next to no gap there, so that correction is rough."}]}}